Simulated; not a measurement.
{"formula": "VSi2", "space_group": "P6_422", "property": "cell", "units": {"volume": "Å³ per atom", "a": "Å", "c": "Å"}, "notes": ["The measured volume is a single paper's, mostly at room temperature, and other papers' can differ from it by 1 or 2%.", "A calculated cell leaves out zero-point and thermal expansion, unless its method names them.", "The starting structure is a measured one from the Crystallography Open Database, with 9 atoms in the primitive cell.", "Each ground state has the lowest of a few collinear magnetic orders, which needn't be the real crystal's.", "A method without structure_from relaxed the crystal itself. Its time sums all of its runs on this crystal, with any search of magnetic orders. A method with structure_from starts from that ground state, whose runs its time leaves out, and so does one with relaxed_again_from, which then relaxes the crystal by its own method. Runs on elements and free atoms, which many crystals share, are mostly left out too. Machines differ, so like runs' times can differ severalfold. K-points are counted before symmetry."], "measured": [{"quantity": "volume", "value": 12.83, "conditions": "at an unlisted temperature", "source": "Materials Research Society Symposia Proceedings 646 N4.3.1, 2001; COD 1532198"}, {"quantity": "a", "value": 4.573, "conditions": "at an unlisted temperature", "source": "Materials Research Society Symposia Proceedings 646 N4.3.1, 2001; COD 1532198"}, {"quantity": "c", "value": 6.374, "conditions": "at an unlisted temperature", "source": "Materials Research Society Symposia Proceedings 646 N4.3.1, 2001; COD 1532198"}], "calculated": {"learned potentials": [{"method": "MACE-MPA-0 (a learned potential that was trained on PBE), at its own relaxed structure and not DFT's", "program": "UPET 0.3.1; MACE 0.3.16; ASE 3.30", "calculation": "a look by learned potentials", "values": {"volume": 12.62}, "minus_measured": {"volume": -0.21}, "vCPU_hours": 0.23, "longest_run": "The learned potentials MACE-MPA-0, PET-MAD, PET-OMat and PET-OMATPES, relaxation in each (22 atoms): 33 s on 4 vCPUs (AMD EPYC)", "time_is_shared_with": ["PET-OMATPES", "PET-OMat"]}, {"method": "PET-OMat (a learned potential that was trained on PBE), at its own relaxed structure and not DFT's", "program": "UPET 0.3.1; MACE 0.3.16; ASE 3.30", "calculation": "a look by learned potentials", "values": {"volume": 12.81}, "minus_measured": {"volume": -0.02}, "vCPU_hours": 0.23, "longest_run": "The learned potentials MACE-MPA-0, PET-MAD, PET-OMat and PET-OMATPES, relaxation in each (22 atoms): 33 s on 4 vCPUs (AMD EPYC)", "time_is_shared_with": ["PET-OMATPES", "MACE-MPA-0"]}, {"method": "PET-OMATPES (a learned potential that was trained on r²SCAN), at its own relaxed structure and not DFT's", "program": "UPET 0.3.1; MACE 0.3.16; ASE 3.30", "calculation": "a look by learned potentials", "values": {"volume": 12.53}, "minus_measured": {"volume": -0.3}, "vCPU_hours": 0.23, "longest_run": "The learned potentials MACE-MPA-0, PET-MAD, PET-OMat and PET-OMATPES, relaxation in each (22 atoms): 33 s on 4 vCPUs (AMD EPYC)", "time_is_shared_with": ["PET-OMat", "MACE-MPA-0"]}], "the local density approximation": [{"method": "LDA", "program": "our DFT code", "values": {"volume": 12.18, "a": 4.492, "c": 6.274}, "minus_measured": {"volume": -0.65, "a": -0.081, "c": -0.1}, "volume_above_measured_percent": -5.0, "magnetic_order": "none", "vCPU_hours": 0.53, "longest_run": "Our DFT code, LDA relaxation (9 atoms, 968 k-points, 4 steps): 1.8 min on 4 vCPUs (Intel Xeon)"}], "GGAs": [{"method": "AM05", "program": "VASP 6.6.1", "values": {"volume": 12.37, "a": 4.511, "c": 6.317}, "minus_measured": {"volume": -0.46, "a": -0.062, "c": -0.057}, "volume_above_measured_percent": -3.6, "magnetic_order": "none"}, {"method": "BLYP", "program": "our DFT code", "values": {"volume": 13.41, "a": 4.656, "c": 6.427}, "minus_measured": {"volume": 0.58, "a": 0.083, "c": 0.053}, "volume_above_measured_percent": 4.5, "magnetic_order": "none", "vCPU_hours": 0.36, "longest_run": "Our DFT code, BLYP single point (18 atoms, 192 k-points, spin-polarised, light settings): 33 s on 4 vCPUs (AMD EPYC)"}, {"method": "PBE", "program": "VASP 6.6.1", "values": {"volume": 12.77, "a": 4.565, "c": 6.369}, "minus_measured": {"volume": -0.06, "a": -0.008, "c": -0.005}, "volume_above_measured_percent": -0.4, "magnetic_order": "none"}, {"method": "PBE", "program": "our DFT code", "values": {"volume": 12.77, "a": 4.566, "c": 6.365}, "minus_measured": {"volume": -0.06, "a": -0.007, "c": -0.009}, "volume_above_measured_percent": -0.4, "magnetic_order": "none", "vCPU_hours": 0.5, "longest_run": "Our DFT code, PBE relaxation (9 atoms, 968 k-points, 4 steps): 1.8 min on 4 vCPUs (Intel Xeon)"}, {"method": "PBEsol", "program": "our DFT code", "values": {"volume": 12.44, "a": 4.523, "c": 6.319}, "minus_measured": {"volume": -0.39, "a": -0.05, "c": -0.055}, "volume_above_measured_percent": -3.0, "magnetic_order": "none", "vCPU_hours": 0.53, "longest_run": "Our DFT code, PBEsol relaxation (9 atoms, 968 k-points, 4 steps): 1.7 min on 4 vCPUs (Intel Xeon)"}, {"method": "PBEsol", "program": "VASP 6.6.1", "values": {"volume": 12.46, "a": 4.524, "c": 6.326}, "minus_measured": {"volume": -0.37, "a": -0.049, "c": -0.048}, "volume_above_measured_percent": -2.9, "magnetic_order": "none"}, {"method": "revPBE", "program": "our DFT code", "values": {"volume": 12.93, "a": 4.586, "c": 6.39}, "minus_measured": {"volume": 0.1, "a": 0.013, "c": 0.016}, "volume_above_measured_percent": 0.8, "magnetic_order": "none", "vCPU_hours": 0.52, "longest_run": "Our DFT code, revPBE relaxation (9 atoms, 968 k-points, 4 steps): 90 s on 4 vCPUs (Intel Xeon)"}, {"method": "RPBE", "program": "our DFT code", "values": {"volume": 12.99, "a": 4.593, "c": 6.399}, "minus_measured": {"volume": 0.16, "a": 0.02, "c": 0.025}, "volume_above_measured_percent": 1.3, "magnetic_order": "none", "vCPU_hours": 0.54, "longest_run": "Our DFT code, RPBE relaxation (9 atoms, 968 k-points, 4 steps): 1.8 min on 4 vCPUs (Intel Xeon)"}], "GGAs with dispersion forces": [{"method": "BEEF-vdW", "program": "VASP 6.6.1", "values": {"volume": 12.68, "a": 4.553, "c": 6.358}, "minus_measured": {"volume": -0.15, "a": -0.02, "c": -0.016}, "volume_above_measured_percent": -1.1, "magnetic_order": "none"}, {"method": "optB86b-vdW", "program": "VASP 6.6.1", "values": {"volume": 12.7, "a": 4.557, "c": 6.356}, "minus_measured": {"volume": -0.13, "a": -0.016, "c": -0.018}, "volume_above_measured_percent": -1.0, "magnetic_order": "none"}, {"method": "optB88-vdW", "program": "VASP 6.6.1", "values": {"volume": 12.92, "a": 4.588, "c": 6.377}, "minus_measured": {"volume": 0.09, "a": 0.015, "c": 0.003}, "volume_above_measured_percent": 0.7, "magnetic_order": "none"}, {"method": "PBE+D3", "program": "our DFT code", "values": {"volume": 12.25, "a": 4.498, "c": 6.292}, "minus_measured": {"volume": -0.58, "a": -0.075, "c": -0.082}, "volume_above_measured_percent": -4.5, "magnetic_order": "none", "vCPU_hours": 0.48, "longest_run": "Our DFT code, PBE+D3 relaxation (9 atoms, 968 k-points, 4 steps): 81 s on 4 vCPUs (Intel Xeon)"}, {"method": "rev-vdW-DF2", "program": "VASP 6.6.1", "values": {"volume": 12.71, "a": 4.559, "c": 6.357}, "minus_measured": {"volume": -0.12, "a": -0.014, "c": -0.017}, "volume_above_measured_percent": -0.9, "magnetic_order": "none"}, {"method": "revPBE+D3", "program": "our DFT code", "values": {"volume": 11.93, "a": 4.455, "c": 6.247}, "minus_measured": {"volume": -0.9, "a": -0.118, "c": -0.127}, "volume_above_measured_percent": -7.0, "magnetic_order": "none", "vCPU_hours": 0.49, "longest_run": "Our DFT code, revPBE+D3 relaxation (9 atoms, 968 k-points, 4 steps): 1.7 min on 4 vCPUs (Intel Xeon)"}, {"method": "rVV10", "program": "VASP 6.6.1", "values": {"volume": 12.86, "a": 4.576, "c": 6.382}, "minus_measured": {"volume": 0.03, "a": 0.003, "c": 0.008}, "volume_above_measured_percent": 0.2, "magnetic_order": "none"}, {"method": "vdW-DF-cx", "program": "VASP 6.6.1", "values": {"volume": 12.59, "a": 4.541, "c": 6.344}, "minus_measured": {"volume": -0.24, "a": -0.032, "c": -0.03}, "volume_above_measured_percent": -1.8, "magnetic_order": "none"}, {"method": "vdW-DF2", "program": "VASP 6.6.1", "values": {"volume": 13.48, "a": 4.664, "c": 6.442}, "minus_measured": {"volume": 0.65, "a": 0.091, "c": 0.068}, "volume_above_measured_percent": 5.1, "magnetic_order": "none"}, {"method": "vdW-DF3-opt2", "program": "VASP 6.6.1", "values": {"volume": 12.67, "a": 4.554, "c": 6.351}, "minus_measured": {"volume": -0.16, "a": -0.019, "c": -0.023}, "volume_above_measured_percent": -1.2, "magnetic_order": "none"}], "meta-GGAs": [{"method": "LAK", "program": "VASP 6.6.1", "values": {"volume": 12.64, "a": 4.549, "c": 6.352}, "minus_measured": {"volume": -0.19, "a": -0.024, "c": -0.022}, "volume_above_measured_percent": -1.4, "magnetic_order": "ferromagnetic"}, {"method": "MS2", "program": "VASP 6.6.1", "values": {"volume": 12.49, "a": 4.535, "c": 6.312}, "minus_measured": {"volume": -0.34, "a": -0.038, "c": -0.062}, "volume_above_measured_percent": -2.6, "magnetic_order": "none"}, {"method": "OFR2", "program": "VASP 6.6.1", "values": {"volume": 12.47, "a": 4.526, "c": 6.325}, "minus_measured": {"volume": -0.36, "a": -0.047, "c": -0.049}, "volume_above_measured_percent": -2.8, "magnetic_order": "none"}, {"method": "revTPSS", "program": "VASP 6.6.1", "values": {"volume": 12.42, "a": 4.517, "c": 6.325}, "minus_measured": {"volume": -0.41, "a": -0.056, "c": -0.049}, "volume_above_measured_percent": -3.2, "magnetic_order": "none"}, {"method": "r²SCAN", "program": "our DFT code", "values": {"volume": 12.49, "a": 4.53, "c": 6.325}, "minus_measured": {"volume": -0.34, "a": -0.043, "c": -0.049}, "volume_above_measured_percent": -2.6, "magnetic_order": "ferromagnetic, undecided", "vCPU_hours": 1.1, "longest_run": "Our DFT code, r²SCAN single point (9 atoms, 968 k-points, spin-polarised): 83 s on 4 vCPUs (Intel Xeon)"}, {"method": "r²SCAN", "program": "VASP 6.6.1", "values": {"volume": 12.5, "a": 4.53, "c": 6.331}, "minus_measured": {"volume": -0.33, "a": -0.043, "c": -0.043}, "volume_above_measured_percent": -2.5, "magnetic_order": "ferromagnetic, undecided"}, {"method": "r²SCAN", "program": "ABINIT 10.8.3", "values": {"volume": 12.52, "a": 4.534, "c": 6.33}, "minus_measured": {"volume": -0.31, "a": -0.039, "c": -0.044}, "volume_above_measured_percent": -2.4, "magnetic_order": "none"}, {"method": "r²SCAN+D3", "program": "our DFT code", "values": {"volume": 12.26, "a": 4.5, "c": 6.293}, "minus_measured": {"volume": -0.57, "a": -0.073, "c": -0.081}, "volume_above_measured_percent": -4.4, "magnetic_order": "ferromagnetic, undecided", "vCPU_hours": 1.2, "longest_run": "Our DFT code, r²SCAN+D3 single point (9 atoms, 384 k-points, spin-polarised, light settings): 61 s on 4 vCPUs (AMD EPYC)"}, {"method": "r²SCAN+D4", "program": "our DFT code", "values": {"volume": 12.37, "a": 4.514, "c": 6.308}, "minus_measured": {"volume": -0.46, "a": -0.059, "c": -0.066}, "volume_above_measured_percent": -3.6, "magnetic_order": "ferromagnetic, undecided", "vCPU_hours": 1.2, "longest_run": "Our DFT code, r²SCAN+D4 single point (9 atoms, 968 k-points, spin-polarised): 63 s on 4 vCPUs (AMD EPYC)"}, {"method": "r²SCAN+rVV10", "program": "our DFT code", "values": {"volume": 12.44, "a": 4.523, "c": 6.318}, "minus_measured": {"volume": -0.39, "a": -0.05, "c": -0.056}, "volume_above_measured_percent": -3.0, "magnetic_order": "ferromagnetic, undecided", "vCPU_hours": 1.4, "longest_run": "Our DFT code, r²SCAN+rVV10 single point (18 atoms, 192 k-points, spin-polarised, light settings): 56 s on 16 vCPUs (Intel Xeon)"}, {"method": "r²SCAN-L", "program": "VASP 6.6.1", "values": {"volume": 12.57, "a": 4.542, "c": 6.333}, "minus_measured": {"volume": -0.26, "a": -0.031, "c": -0.041}, "volume_above_measured_percent": -2.0, "magnetic_order": "none"}, {"method": "SCAN", "program": "VASP 6.6.1", "values": {"volume": 12.48, "a": 4.534, "c": 6.311}, "minus_measured": {"volume": -0.35, "a": -0.039, "c": -0.063}, "volume_above_measured_percent": -2.7, "magnetic_order": "ferromagnetic"}], "hybrid functionals": [{"method": "B3LYP", "program": "our DFT code", "values": {"volume": 12.84, "a": 4.584, "c": 6.349}, "minus_measured": {"volume": 0.01, "a": 0.011, "c": -0.025}, "volume_above_measured_percent": 0.1, "magnetic_order": "ferromagnetic", "vCPU_hours": 3.4, "longest_run": "Our DFT code, B3LYP relaxation (9 atoms, 144 k-points, spin-polarised, 4 steps): 3.9 min on 16 vCPUs (AMD EPYC)"}, {"method": "HSE06", "program": "our DFT code", "values": {"volume": 12.39, "a": 4.515, "c": 6.317}, "minus_measured": {"volume": -0.44, "a": -0.058, "c": -0.057}, "volume_above_measured_percent": -3.4, "magnetic_order": "ferromagnetic", "vCPU_hours": 3.6, "longest_run": "Our DFT code, HSE06 relaxation (9 atoms, 144 k-points, spin-polarised, 4 steps): 5.1 min on 16 vCPUs (Intel Xeon)"}, {"method": "HSE06+D3", "program": "our DFT code", "values": {"volume": 11.8, "a": 4.439, "c": 6.226}, "minus_measured": {"volume": -1.03, "a": -0.134, "c": -0.148}, "volume_above_measured_percent": -8.0, "magnetic_order": "ferromagnetic", "vCPU_hours": 4.0, "longest_run": "Our DFT code, HSE06+D3 single point (9 atoms, 144 k-points, spin-polarised): 4.2 min on 16 vCPUs (Intel Xeon)"}, {"method": "HSEsol", "program": "our DFT code", "values": {"volume": 12.17, "a": 4.488, "c": 6.28}, "minus_measured": {"volume": -0.66, "a": -0.085, "c": -0.094}, "volume_above_measured_percent": -5.1, "magnetic_order": "ferromagnetic", "vCPU_hours": 3.6, "longest_run": "Our DFT code, HSEsol single point (9 atoms, 144 k-points, spin-polarised): 3.0 min on 16 vCPUs (AMD EPYC)"}, {"method": "PBE0", "program": "our DFT code", "values": {"volume": 12.34, "a": 4.513, "c": 6.294}, "minus_measured": {"volume": -0.49, "a": -0.06, "c": -0.08}, "volume_above_measured_percent": -3.8, "magnetic_order": "ferromagnetic", "vCPU_hours": 3.6, "longest_run": "Our DFT code, PBE0 single point (9 atoms, 144 k-points, spin-polarised): 3.4 min on 16 vCPUs (AMD EPYC)"}, {"method": "r²SCAN0", "program": "our DFT code", "values": {"volume": 12.2, "a": 4.494, "c": 6.278}, "minus_measured": {"volume": -0.63, "a": -0.079, "c": -0.096}, "volume_above_measured_percent": -4.9, "magnetic_order": "ferromagnetic", "vCPU_hours": 4.3, "longest_run": "Our DFT code, r²SCAN0 relaxation (9 atoms, 144 k-points, spin-polarised, 4 steps): 7.5 min on 16 vCPUs (Intel Xeon)"}, {"method": "r²SCANh", "program": "our DFT code", "values": {"volume": 12.38, "a": 4.512, "c": 6.319}, "minus_measured": {"volume": -0.45, "a": -0.061, "c": -0.055}, "volume_above_measured_percent": -3.5, "magnetic_order": "ferromagnetic", "vCPU_hours": 3.6, "longest_run": "Our DFT code, r²SCANh relaxation (9 atoms, 144 k-points, spin-polarised, 4 steps): 4.5 min on 16 vCPUs (AMD EPYC)"}]}, "without_a_value": [{"methods": ["PBE+U in our DFT code"], "why": "Our set-up doesn't run it: PBE+U's Hubbard U and elements' energies were fitted to oxides, and don't hold in an alloy."}]}